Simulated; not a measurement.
{"formula": "CuGeO3", "space_group": "Pmma", "property": "cell", "units": {"volume": "Å³ per atom", "a": "Å", "b": "Å", "c": "Å"}, "notes": ["The measured volume is a single paper's, mostly at room temperature, and other papers' can differ from it by 1 or 2%.", "A calculated cell leaves out zero-point and thermal expansion, unless its method names them.", "The starting structure is a measured one from the Crystallography Open Database, with 10 atoms in the primitive cell.", "The ground states with a U are in r²SCAN+U+rVV10 (U = 3 eV on Cu).", "Each ground state has the lowest of a few collinear magnetic orders, which needn't be the real crystal's.", "A method without structure_from relaxed the crystal itself. Its time sums all of its runs on this crystal, with any search of magnetic orders. A method with structure_from starts from that ground state, whose runs its time leaves out, and so does one with relaxed_again_from, which then relaxes the crystal by its own method. Runs on elements and free atoms, which many crystals share, are mostly left out too. Machines differ, so like runs' times can differ severalfold. K-points are counted before symmetry."], "measured": [{"quantity": "volume", "value": 11.98, "conditions": "at an unlisted temperature", "source": "Monatshefte für Chemie 98, 1352, 1967; COD 1539510"}, {"quantity": "a", "value": 8.47, "conditions": "at an unlisted temperature", "source": "Monatshefte für Chemie 98, 1352, 1967; COD 1539510"}, {"quantity": "b", "value": 2.941, "conditions": "at an unlisted temperature", "source": "Monatshefte für Chemie 98, 1352, 1967; COD 1539510"}, {"quantity": "c", "value": 4.81, "conditions": "at an unlisted temperature", "source": "Monatshefte für Chemie 98, 1352, 1967; COD 1539510"}], "calculated": {"the local density approximation": [{"method": "LDA", "program": "dft", "values": {"volume": 11.36, "a": 8.087, "b": 2.938, "c": 4.783}, "minus_measured": {"volume": -0.62, "a": -0.383, "b": -0.003, "c": -0.027}, "volume_above_measured_percent": -5.2, "magnetic_order": "antiferromagnetic", "vCPU_hours": 3.9, "longest_run": "LDA relaxation (40 atoms, 40 k-points, spin-polarised, 14 steps): 4.0 min on 16 vCPUs (Intel Xeon)"}], "GGAs": [{"method": "BLYP", "program": "dft", "caution": "Some of these results are doubtful; see the notes after them.", "values": {"volume": 19.03}, "minus_measured": {"volume": 7.05}, "volume_above_measured_percent": 58.9, "magnetic_order": "antiferromagnetic", "vCPU_hours": 14, "longest_run": "BLYP relaxation, unconverged (20 atoms, 75 k-points, spin-polarised, 30 steps): 8.3 min on 16 vCPUs (Intel Xeon)", "notes_on_the_results": {"notes": ["Its relaxation moved far from the starting structure, so its bonding may differ from the real crystal's.", "Its layers, chains or molecules are all but unbound in this functional, so its volume probably depends on where the relaxation stopped."]}}, {"method": "PBE", "program": "dft", "values": {"volume": 14.05, "a": 9.247, "b": 2.986, "c": 5.09}, "minus_measured": {"volume": 2.07, "a": 0.777, "b": 0.045, "c": 0.28}, "volume_above_measured_percent": 17.3, "magnetic_order": "antiferromagnetic", "vCPU_hours": 3.1, "longest_run": "PBE relaxation (20 atoms, 96 k-points, spin-polarised, 16 steps): 3.7 min on 16 vCPUs (Intel Xeon)"}, {"method": "PBEsol", "program": "dft", "values": {"volume": 12.29, "a": 8.523, "b": 2.957, "c": 4.875}, "minus_measured": {"volume": 0.31, "a": 0.053, "b": 0.016, "c": 0.065}, "volume_above_measured_percent": 2.6, "magnetic_order": "antiferromagnetic", "vCPU_hours": 3.5, "longest_run": "PBEsol relaxation (10 atoms, 324 k-points, spin-polarised, 12 steps): 4.6 min on 16 vCPUs (AMD EPYC)"}, {"method": "revPBE", "program": "dft", "caution": "Some of these results are doubtful; see the notes after them.", "values": {"volume": 19.6}, "minus_measured": {"volume": 7.62}, "volume_above_measured_percent": 63.5, "magnetic_order": "antiferromagnetic", "vCPU_hours": 6.3, "longest_run": "revPBE relaxation, unconverged (10 atoms, 150 k-points, spin-polarised, 30 steps): 9.0 min on 4 vCPUs (Intel Xeon)", "notes_on_the_results": {"notes": ["Its relaxation moved far from the starting structure, so its bonding may differ from the real crystal's.", "Its layers, chains or molecules are all but unbound in this functional, so its volume probably depends on where the relaxation stopped."]}}, {"method": "RPBE", "program": "dft", "caution": "Some of these results are doubtful; see the notes after them.", "values": {"volume": 18.2, "a": 10.062, "b": 3.008, "c": 6.015}, "minus_measured": {"volume": 6.22, "a": 1.592, "b": 0.067, "c": 1.205}, "volume_above_measured_percent": 51.9, "magnetic_order": "antiferromagnetic", "vCPU_hours": 4.9, "longest_run": "RPBE relaxation (10 atoms, 150 k-points, spin-polarised, 31 steps): 9.1 min on 4 vCPUs (Intel Xeon)", "notes_on_the_results": {"notes": ["Its relaxation moved far from the starting structure, so its bonding may differ from the real crystal's.", "Its layers, chains or molecules are all but unbound in this functional, so its volume probably depends on where the relaxation stopped."]}}], "GGAs with dispersion forces": [{"method": "PBE+D3", "program": "dft", "values": {"volume": 12.32, "a": 8.467, "b": 2.98, "c": 4.883}, "minus_measured": {"volume": 0.34, "a": -0.003, "b": 0.039, "c": 0.073}, "volume_above_measured_percent": 2.8, "magnetic_order": "antiferromagnetic", "vCPU_hours": 2.2, "longest_run": "PBE+D3 relaxation (10 atoms, 324 k-points, spin-polarised, 11 steps): 82 s on 16 vCPUs (Intel Xeon)"}, {"method": "revPBE+D3", "program": "dft", "values": {"volume": 12.13, "a": 8.319, "b": 2.985, "c": 4.883}, "minus_measured": {"volume": 0.15, "a": -0.151, "b": 0.044, "c": 0.073}, "volume_above_measured_percent": 1.2, "magnetic_order": "antiferromagnetic", "vCPU_hours": 1.3, "longest_run": "revPBE+D3 relaxation (10 atoms, 150 k-points, spin-polarised, 12 steps): 2.6 min on 4 vCPUs (Intel Xeon)"}], "meta-GGAs": [{"method": "r²SCAN", "program": "dft", "values": {"volume": 12.15, "a": 8.505, "b": 2.949, "c": 4.845}, "minus_measured": {"volume": 0.17, "a": 0.035, "b": 0.008, "c": 0.035}, "volume_above_measured_percent": 1.4, "magnetic_order": "antiferromagnetic", "vCPU_hours": 1.3, "longest_run": "r²SCAN relaxation (10 atoms, 150 k-points, spin-polarised, 11 steps): 38 s on 16 vCPUs (AMD EPYC)"}, {"method": "r²SCAN+D3", "program": "dft", "values": {"volume": 11.78, "a": 8.298, "b": 2.945, "c": 4.82}, "minus_measured": {"volume": -0.2, "a": -0.172, "b": 0.004, "c": 0.01}, "volume_above_measured_percent": -1.7, "magnetic_order": "antiferromagnetic", "vCPU_hours": 1.7, "longest_run": "r²SCAN+D3 relaxation (20 atoms, 54 k-points, spin-polarised, 10 steps): 1.8 min on 16 vCPUs (Intel Xeon)"}, {"method": "r²SCAN+D4", "program": "dft", "values": {"volume": 11.8, "a": 8.315, "b": 2.946, "c": 4.819}, "minus_measured": {"volume": -0.18, "a": -0.155, "b": 0.005, "c": 0.009}, "volume_above_measured_percent": -1.5, "magnetic_order": "antiferromagnetic", "vCPU_hours": 1.6, "longest_run": "r²SCAN+D4 relaxation (10 atoms, 150 k-points, spin-polarised, 12 steps): 81 s on 16 vCPUs (Intel Xeon)"}, {"method": "r²SCAN+rVV10", "program": "dft", "values": {"volume": 11.69, "a": 8.23, "b": 2.947, "c": 4.819}, "minus_measured": {"volume": -0.29, "a": -0.24, "b": 0.006, "c": 0.009}, "volume_above_measured_percent": -2.5, "magnetic_order": "antiferromagnetic", "vCPU_hours": 2.2, "longest_run": "r²SCAN+rVV10 relaxation (10 atoms, 150 k-points, spin-polarised, 12 steps): 1.8 min on 16 vCPUs (Intel Xeon)"}], "functionals with a Hubbard U": [{"method": "r²SCAN+U+rVV10", "program": "dft", "values": {"volume": 11.64, "a": 8.215, "b": 2.947, "c": 4.806}, "minus_measured": {"volume": -0.34, "a": -0.255, "b": 0.006, "c": -0.004}, "volume_above_measured_percent": -2.9, "magnetic_order": "antiferromagnetic", "vCPU_hours": 2.5, "longest_run": "r²SCAN+U+rVV10 single point (20 atoms, 24 k-points, spin-polarised, light settings): 93 s on 4 vCPUs (Intel Xeon)"}], "hybrid functionals": [{"method": "B3LYP", "program": "dft", "values": {"volume": 14.2, "a": 9.384, "b": 2.971, "c": 5.095}, "minus_measured": {"volume": 2.22, "a": 0.914, "b": 0.03, "c": 0.285}, "volume_above_measured_percent": 18.5, "magnetic_order": "antiferromagnetic, undecided", "vCPU_hours": 12, "longest_run": "B3LYP relaxation (20 atoms, 24 k-points, spin-polarised, 12 steps): 18 min on 16 vCPUs (AMD EPYC)"}, {"method": "HSE06", "program": "dft", "values": {"volume": 13.16, "a": 9.036, "b": 2.946, "c": 4.944}, "minus_measured": {"volume": 1.18, "a": 0.566, "b": 0.005, "c": 0.134}, "volume_above_measured_percent": 9.8, "magnetic_order": "antiferromagnetic, undecided", "vCPU_hours": 9.1, "longest_run": "HSE06 relaxation (20 atoms, 24 k-points, spin-polarised, 12 steps): 13 min on 16 vCPUs (AMD EPYC)"}, {"method": "HSE06+D3", "program": "dft", "values": {"volume": 11.78, "a": 8.363, "b": 2.937, "c": 4.795}, "minus_measured": {"volume": -0.2, "a": -0.107, "b": -0.004, "c": -0.015}, "volume_above_measured_percent": -1.7, "magnetic_order": "antiferromagnetic", "vCPU_hours": 7.5, "longest_run": "HSE06+D3 relaxation (20 atoms, 24 k-points, spin-polarised, 8 steps): 11 min on 16 vCPUs (Intel Xeon)"}, {"method": "HSEsol", "program": "dft", "values": {"volume": 12.03, "a": 8.539, "b": 2.926, "c": 4.814}, "minus_measured": {"volume": 0.05, "a": 0.069, "b": -0.015, "c": 0.004}, "volume_above_measured_percent": 0.4, "magnetic_order": "antiferromagnetic", "vCPU_hours": 8.8, "longest_run": "HSEsol relaxation (20 atoms, 24 k-points, spin-polarised, 8 steps): 8.3 min on 16 vCPUs (AMD EPYC)"}, {"method": "PBE0", "program": "dft", "values": {"volume": 13.07, "a": 9, "b": 2.946, "c": 4.93}, "minus_measured": {"volume": 1.09, "a": 0.53, "b": 0.005, "c": 0.12}, "volume_above_measured_percent": 9.1, "magnetic_order": "antiferromagnetic", "vCPU_hours": 9.0, "longest_run": "PBE0 relaxation (20 atoms, 24 k-points, spin-polarised, 11 steps): 14 min on 16 vCPUs (AMD EPYC)"}, {"method": "r²SCAN0", "program": "dft", "values": {"volume": 11.96, "a": 8.524, "b": 2.929, "c": 4.791}, "minus_measured": {"volume": -0.02, "a": 0.054, "b": -0.012, "c": -0.019}, "volume_above_measured_percent": -0.2, "magnetic_order": "antiferromagnetic", "vCPU_hours": 6.8, "longest_run": "r²SCAN0 relaxation (20 atoms, 24 k-points, spin-polarised, 8 steps): 9.3 min on 16 vCPUs (AMD EPYC)"}, {"method": "r²SCANh", "program": "dft", "values": {"volume": 12.07, "a": 8.517, "b": 2.939, "c": 4.822}, "minus_measured": {"volume": 0.09, "a": 0.047, "b": -0.002, "c": 0.012}, "volume_above_measured_percent": 0.7, "magnetic_order": "antiferromagnetic", "vCPU_hours": 7.2, "longest_run": "r²SCANh relaxation (20 atoms, 24 k-points, spin-polarised, 9 steps): 9.7 min on 16 vCPUs (AMD EPYC)"}]}}